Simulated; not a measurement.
{"formula": "BaB6", "space_group": "Pm-3m", "property": "cell", "units": {"volume": "Å³ per atom", "a": "Å"}, "notes": ["The measured volume is a single paper's, mostly at room temperature, and other papers' can differ from it by 1 or 2%.", "A calculated cell leaves out zero-point and thermal expansion, unless its method names them.", "The starting structure is a measured one from the Crystallography Open Database, with 7 atoms in the primitive cell.", "A method without structure_from relaxed the crystal itself. Its time sums all of its runs on this crystal, with any search of magnetic orders. A method with structure_from starts from that ground state, whose runs its time leaves out, and so does one with relaxed_again_from, which then relaxes the crystal by its own method. Runs on elements and free atoms, which many crystals share, are mostly left out too. Machines differ, so like runs' times can differ severalfold. K-points are counted before symmetry."], "measured": [{"quantity": "volume", "value": 11.11, "conditions": "at an unlisted temperature", "source": "Comptes Rendus Hebdomadaires des Seances de l'Academie des Sciences 234, 2621, 1952; COD 1009052"}, {"quantity": "a", "value": 4.268, "conditions": "at an unlisted temperature", "source": "Comptes Rendus Hebdomadaires des Seances de l'Academie des Sciences 234, 2621, 1952; COD 1009052"}], "calculated": {"the local density approximation": [{"method": "LDA", "program": "our DFT code", "values": {"volume": 10.64, "a": 4.207}, "minus_measured": {"volume": -0.47, "a": -0.061}, "volume_above_measured_percent": -4.2, "vCPU_hours": 0.047, "longest_run": "Our DFT code, LDA relaxation (7 atoms, 256 k-points, 5 steps): 11 s on 4 vCPUs (Intel Xeon)"}], "GGAs": [{"method": "AM05", "program": "VASP 6.6.1", "values": {"volume": 10.91, "a": 4.242}, "minus_measured": {"volume": -0.2, "a": -0.026}, "volume_above_measured_percent": -1.8}, {"method": "BLYP", "program": "our DFT code", "values": {"volume": 11.39, "a": 4.304}, "minus_measured": {"volume": 0.28, "a": 0.036}, "volume_above_measured_percent": 2.5, "vCPU_hours": 0.036, "longest_run": "Our DFT code, BLYP relaxation (7 atoms, 256 k-points, 6 steps): 13 s on 4 vCPUs (Intel Xeon)"}, {"method": "PBE", "program": "VASP 6.6.1", "values": {"volume": 11.09, "a": 4.266}, "minus_measured": {"volume": -0.02, "a": -0.002}, "volume_above_measured_percent": -0.1}, {"method": "PBE", "program": "our DFT code", "values": {"volume": 11.12, "a": 4.269}, "minus_measured": {"volume": 0.01, "a": 0.001}, "volume_above_measured_percent": 0.1, "vCPU_hours": 0.042, "longest_run": "Our DFT code, PBE relaxation (7 atoms, 256 k-points, 5 steps): 10 s on 4 vCPUs (Intel Xeon)"}, {"method": "PBEsol", "program": "our DFT code", "values": {"volume": 10.89, "a": 4.241}, "minus_measured": {"volume": -0.22, "a": -0.027}, "volume_above_measured_percent": -1.9, "vCPU_hours": 0.039, "longest_run": "Our DFT code, PBEsol single point with band energies (7 atoms, 9×9×9 k-mesh, bands at 120 k-points): 6 s on 4 vCPUs (Intel Xeon)"}, {"method": "PBEsol", "program": "VASP 6.6.1", "values": {"volume": 10.89, "a": 4.241}, "minus_measured": {"volume": -0.22, "a": -0.027}, "volume_above_measured_percent": -1.9}, {"method": "revPBE", "program": "our DFT code", "values": {"volume": 11.3, "a": 4.292}, "minus_measured": {"volume": 0.19, "a": 0.024}, "volume_above_measured_percent": 1.7, "vCPU_hours": 0.053, "longest_run": "Our DFT code, revPBE relaxation (7 atoms, 256 k-points, 5 steps): 13 s on 4 vCPUs (Intel Xeon)"}, {"method": "RPBE", "program": "our DFT code", "values": {"volume": 11.35, "a": 4.299}, "minus_measured": {"volume": 0.24, "a": 0.031}, "volume_above_measured_percent": 2.2, "vCPU_hours": 0.053, "longest_run": "Our DFT code, RPBE relaxation (7 atoms, 256 k-points, 6 steps): 14 s on 4 vCPUs (Intel Xeon)"}], "GGAs with dispersion forces": [{"method": "BEEF-vdW", "program": "VASP 6.6.1", "values": {"volume": 11.15, "a": 4.273}, "minus_measured": {"volume": 0.04, "a": 0.005}, "volume_above_measured_percent": 0.4}, {"method": "optB86b-vdW", "program": "VASP 6.6.1", "values": {"volume": 11.04, "a": 4.26}, "minus_measured": {"volume": -0.07, "a": -0.008}, "volume_above_measured_percent": -0.6}, {"method": "optB88-vdW", "program": "VASP 6.6.1", "values": {"volume": 11.08, "a": 4.265}, "minus_measured": {"volume": -0.03, "a": -0.003}, "volume_above_measured_percent": -0.2}, {"method": "PBE+D3", "program": "our DFT code", "values": {"volume": 10.87, "a": 4.237}, "minus_measured": {"volume": -0.24, "a": -0.031}, "volume_above_measured_percent": -2.1, "vCPU_hours": 0.051, "longest_run": "Our DFT code, PBE+D3 single point with band energies (7 atoms, 9×9×9 k-mesh, bands at 341 k-points): 13 s on 4 vCPUs (Intel Xeon)"}, {"method": "rev-vdW-DF2", "program": "VASP 6.6.1", "values": {"volume": 11.01, "a": 4.255}, "minus_measured": {"volume": -0.1, "a": -0.013}, "volume_above_measured_percent": -0.9}, {"method": "revPBE+D3", "program": "our DFT code", "values": {"volume": 10.83, "a": 4.232}, "minus_measured": {"volume": -0.28, "a": -0.036}, "volume_above_measured_percent": -2.5, "vCPU_hours": 0.056, "longest_run": "Our DFT code, revPBE+D3 relaxation (7 atoms, 256 k-points, 5 steps): 11 s on 4 vCPUs (Intel Xeon)"}, {"method": "rVV10", "program": "VASP 6.6.1", "values": {"volume": 11.16, "a": 4.275}, "minus_measured": {"volume": 0.05, "a": 0.007}, "volume_above_measured_percent": 0.5}, {"method": "vdW-DF-cx", "program": "VASP 6.6.1", "values": {"volume": 11.02, "a": 4.257}, "minus_measured": {"volume": -0.09, "a": -0.011}, "volume_above_measured_percent": -0.7}, {"method": "vdW-DF2", "program": "VASP 6.6.1", "values": {"volume": 11.42, "a": 4.307}, "minus_measured": {"volume": 0.31, "a": 0.039}, "volume_above_measured_percent": 2.8}, {"method": "vdW-DF3-opt2", "program": "VASP 6.6.1", "values": {"volume": 10.96, "a": 4.249}, "minus_measured": {"volume": -0.15, "a": -0.019}, "volume_above_measured_percent": -1.3}], "meta-GGAs": [{"method": "LAK", "program": "VASP 6.6.1", "values": {"volume": 11.29, "a": 4.291}, "minus_measured": {"volume": 0.18, "a": 0.023}, "volume_above_measured_percent": 1.6}, {"method": "MS2", "program": "VASP 6.6.1", "values": {"volume": 10.93, "a": 4.245}, "minus_measured": {"volume": -0.18, "a": -0.023}, "volume_above_measured_percent": -1.6}, {"method": "revTPSS", "program": "VASP 6.6.1", "values": {"volume": 10.95, "a": 4.248}, "minus_measured": {"volume": -0.16, "a": -0.02}, "volume_above_measured_percent": -1.4}, {"method": "r²SCAN", "program": "our DFT code", "values": {"volume": 11.1, "a": 4.268}, "minus_measured": {"volume": -0.01, "a": 0.0}, "volume_above_measured_percent": 0.0, "vCPU_hours": 0.062, "longest_run": "Our DFT code, r²SCAN relaxation (7 atoms, 256 k-points, 4 steps): 13 s on 4 vCPUs (Intel Xeon)"}, {"method": "r²SCAN", "program": "VASP 6.6.1", "values": {"volume": 11.1, "a": 4.267}, "minus_measured": {"volume": -0.01, "a": -0.001}, "volume_above_measured_percent": -0.1}, {"method": "r²SCAN", "program": "ABINIT 10.8.3", "values": {"volume": 11.17, "a": 4.276}, "minus_measured": {"volume": 0.06, "a": 0.008}, "volume_above_measured_percent": 0.5}, {"method": "r²SCAN+D3", "program": "our DFT code", "values": {"volume": 10.99, "a": 4.253}, "minus_measured": {"volume": -0.12, "a": -0.015}, "volume_above_measured_percent": -1.0, "vCPU_hours": 0.07, "longest_run": "Our DFT code, r²SCAN+D3 relaxation (7 atoms, 256 k-points, 5 steps): 16 s on 4 vCPUs (Intel Xeon)"}, {"method": "r²SCAN+D4", "program": "our DFT code", "values": {"volume": 11.01, "a": 4.256}, "minus_measured": {"volume": -0.1, "a": -0.012}, "volume_above_measured_percent": -0.8, "vCPU_hours": 0.052, "longest_run": "Our DFT code, r²SCAN+D4 relaxation (7 atoms, 256 k-points, 5 steps): 8 s on 4 vCPUs (Intel Xeon)"}, {"method": "r²SCAN+rVV10", "program": "our DFT code", "values": {"volume": 11.05, "a": 4.26}, "minus_measured": {"volume": -0.06, "a": -0.008}, "volume_above_measured_percent": -0.5, "vCPU_hours": 0.098, "longest_run": "Our DFT code, r²SCAN+rVV10 relaxation (7 atoms, 256 k-points, 4 steps): 22 s on 4 vCPUs (Intel Xeon)"}, {"method": "r²SCAN-L", "program": "VASP 6.6.1", "values": {"volume": 11.06, "a": 4.262}, "minus_measured": {"volume": -0.05, "a": -0.006}, "volume_above_measured_percent": -0.4}, {"method": "SCAN", "program": "VASP 6.6.1", "values": {"volume": 11.02, "a": 4.257}, "minus_measured": {"volume": -0.09, "a": -0.011}, "volume_above_measured_percent": -0.8}], "hybrid functionals": [{"method": "B3LYP", "program": "our DFT code", "values": {"volume": 11.22, "a": 4.282}, "minus_measured": {"volume": 0.11, "a": 0.014}, "volume_above_measured_percent": 1.0, "vCPU_hours": 0.15, "longest_run": "Our DFT code, B3LYP relaxation (7 atoms, 5×5×5 k-mesh, 5 steps): 17 s on 16 vCPUs (AMD EPYC)"}, {"method": "HSE06", "program": "our DFT code", "values": {"volume": 11.01, "a": 4.256}, "minus_measured": {"volume": -0.1, "a": -0.012}, "volume_above_measured_percent": -0.8, "vCPU_hours": 0.41, "longest_run": "Our DFT code, HSE06 single point with band energies (7 atoms, 256 k-points, bands at 4 k-points): 24 s on 16 vCPUs (AMD EPYC)"}, {"method": "HSE06", "program": "VASP 6.6.1", "values": {"volume": 11.0, "a": 4.255}, "minus_measured": {"volume": -0.11, "a": -0.013}, "volume_above_measured_percent": -0.9}, {"method": "HSE06+D3", "program": "our DFT code", "values": {"volume": 10.72, "a": 4.218}, "minus_measured": {"volume": -0.39, "a": -0.05}, "volume_above_measured_percent": -3.4, "vCPU_hours": 0.61, "longest_run": "Our DFT code, HSE06 single point with band energies (7 atoms, 256 k-points, bands at 4 k-points): 43 s on 16 vCPUs (Intel Xeon)"}, {"method": "HSEsol", "program": "our DFT code", "values": {"volume": 10.87, "a": 4.237}, "minus_measured": {"volume": -0.24, "a": -0.031}, "volume_above_measured_percent": -2.1, "vCPU_hours": 0.84, "longest_run": "Our DFT code, HSEsol single point with band energies (7 atoms, 256 k-points, bands at 4 k-points): 86 s on 16 vCPUs (Intel Xeon)"}, {"method": "PBE0", "program": "our DFT code", "values": {"volume": 11.01, "a": 4.256}, "minus_measured": {"volume": -0.1, "a": -0.012}, "volume_above_measured_percent": -0.8, "vCPU_hours": 0.23, "longest_run": "Our DFT code, PBE0 relaxation (7 atoms, 5×5×5 k-mesh, 5 steps): 21 s on 16 vCPUs (AMD EPYC)"}, {"method": "r²SCAN0", "program": "our DFT code", "values": {"volume": 11.02, "a": 4.257}, "minus_measured": {"volume": -0.09, "a": -0.011}, "volume_above_measured_percent": -0.7, "vCPU_hours": 0.18, "longest_run": "Our DFT code, r²SCAN0 relaxation (7 atoms, 5×5×5 k-mesh, 4 steps): 15 s on 16 vCPUs (AMD EPYC)"}, {"method": "r²SCANh", "program": "our DFT code", "values": {"volume": 11.08, "a": 4.264}, "minus_measured": {"volume": -0.03, "a": -0.004}, "volume_above_measured_percent": -0.3, "vCPU_hours": 0.36, "longest_run": "Our DFT code, r²SCANh single point (7 atoms, 256 k-points): 22 s on 16 vCPUs (Intel Xeon)"}]}, "without_a_value": [{"methods": ["OFR2 in VASP"], "why": "Our set-up doesn't run it."}]}